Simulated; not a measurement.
{"formula": "BaGe2", "space_group": "I4_1/amd", "property": "cell", "units": {"volume": "Å³ per atom", "a": "Å", "c": "Å"}, "notes": ["The measured volume is a single paper's, mostly at room temperature, and other papers' can differ from it by 1 or 2%.", "A calculated cell leaves out zero-point and thermal expansion, unless its method names them.", "The starting structure is a measured one from the Crystallography Open Database, with 6 atoms in the primitive cell.", "A method without structure_from relaxed the crystal itself. Its time sums all of its runs on this crystal, with any search of magnetic orders. A method with structure_from starts from that ground state, whose runs its time leaves out, and so does one with relaxed_again_from, which then relaxes the crystal by its own method. Runs on elements and free atoms, which many crystals share, are mostly left out too. Machines differ, so like runs' times can differ severalfold. K-points are counted before symmetry."], "measured": [{"quantity": "volume", "value": 27.93, "conditions": "at an unlisted temperature", "source": "Zeitschrift für Naturforschung B 35, 397, 1980; COD 7221343"}, {"quantity": "a", "value": 4.769, "conditions": "at an unlisted temperature", "source": "Zeitschrift für Naturforschung B 35, 397, 1980; COD 7221343"}, {"quantity": "c", "value": 14.737, "conditions": "at an unlisted temperature", "source": "Zeitschrift für Naturforschung B 35, 397, 1980; COD 7221343"}], "calculated": {"the local density approximation": [{"method": "LDA", "program": "our DFT code", "values": {"volume": 26.23, "a": 4.668, "c": 14.444}, "minus_measured": {"volume": -1.7, "a": -0.101, "c": -0.293}, "volume_above_measured_percent": -6.1, "vCPU_hours": 0.046, "longest_run": "Our DFT code, LDA relaxation (6 atoms, 243 k-points, 5 steps): 9 s on 4 vCPUs (AMD EPYC)"}], "GGAs": [{"method": "AM05", "program": "VASP 6.6.1", "values": {"volume": 27.27, "a": 4.734, "c": 14.604}, "minus_measured": {"volume": -0.66, "a": -0.035, "c": -0.133}, "volume_above_measured_percent": -2.4}, {"method": "BLYP", "program": "our DFT code", "values": {"volume": 31.05, "a": 4.948, "c": 15.219}, "minus_measured": {"volume": 3.12, "a": 0.179, "c": 0.482}, "volume_above_measured_percent": 11.2, "vCPU_hours": 0.051, "longest_run": "Our DFT code, BLYP single point with band energies (6 atoms, 243 k-points, bands at 127 k-points): 11 s on 4 vCPUs (AMD EPYC)"}, {"method": "PBE", "program": "VASP 6.6.1", "values": {"volume": 28.7, "a": 4.812, "c": 14.876}, "minus_measured": {"volume": 0.77, "a": 0.043, "c": 0.139}, "volume_above_measured_percent": 2.8}, {"method": "PBE", "program": "our DFT code", "values": {"volume": 28.72, "a": 4.815, "c": 14.865}, "minus_measured": {"volume": 0.79, "a": 0.046, "c": 0.128}, "volume_above_measured_percent": 2.8, "vCPU_hours": 0.05, "longest_run": "Our DFT code, PBE relaxation (6 atoms, 243 k-points, 5 steps): 10 s on 4 vCPUs (AMD EPYC)"}, {"method": "PBEsol", "program": "our DFT code", "values": {"volume": 27.1, "a": 4.718, "c": 14.604}, "minus_measured": {"volume": -0.83, "a": -0.051, "c": -0.133}, "volume_above_measured_percent": -3.0, "vCPU_hours": 0.046, "longest_run": "Our DFT code, PBEsol single point with band energies (6 atoms, 288 k-points, bands at 128 k-points): 10 s on 4 vCPUs (AMD EPYC)"}, {"method": "PBEsol", "program": "VASP 6.6.1", "values": {"volume": 27.15, "a": 4.725, "c": 14.592}, "minus_measured": {"volume": -0.78, "a": -0.044, "c": -0.145}, "volume_above_measured_percent": -2.8}, {"method": "revPBE", "program": "our DFT code", "values": {"volume": 29.52, "a": 4.862, "c": 14.986}, "minus_measured": {"volume": 1.59, "a": 0.093, "c": 0.249}, "volume_above_measured_percent": 5.7, "vCPU_hours": 0.05, "longest_run": "Our DFT code, revPBE relaxation (6 atoms, 243 k-points, 5 steps): 10 s on 4 vCPUs (AMD EPYC)"}, {"method": "RPBE", "program": "our DFT code", "values": {"volume": 29.83, "a": 4.88, "c": 15.034}, "minus_measured": {"volume": 1.9, "a": 0.111, "c": 0.297}, "volume_above_measured_percent": 6.8, "vCPU_hours": 0.05, "longest_run": "Our DFT code, RPBE relaxation (6 atoms, 243 k-points, 5 steps): 10 s on 4 vCPUs (AMD EPYC)"}], "GGAs with dispersion forces": [{"method": "BEEF-vdW", "program": "VASP 6.6.1", "values": {"volume": 29.29, "a": 4.84, "c": 15.003}, "minus_measured": {"volume": 1.36, "a": 0.071, "c": 0.266}, "volume_above_measured_percent": 4.9}, {"method": "optB86b-vdW", "program": "VASP 6.6.1", "values": {"volume": 27.8, "a": 4.754, "c": 14.763}, "minus_measured": {"volume": -0.13, "a": -0.015, "c": 0.026}, "volume_above_measured_percent": -0.5}, {"method": "optB88-vdW", "program": "VASP 6.6.1", "values": {"volume": 28.45, "a": 4.792, "c": 14.864}, "minus_measured": {"volume": 0.52, "a": 0.023, "c": 0.127}, "volume_above_measured_percent": 1.8}, {"method": "PBE+D3", "program": "our DFT code", "values": {"volume": 27.53, "a": 4.742, "c": 14.688}, "minus_measured": {"volume": -0.4, "a": -0.027, "c": -0.049}, "volume_above_measured_percent": -1.4, "vCPU_hours": 0.052, "longest_run": "Our DFT code, PBE+D3 relaxation (6 atoms, 243 k-points, 5 steps): 11 s on 4 vCPUs (AMD EPYC)"}, {"method": "rev-vdW-DF2", "program": "VASP 6.6.1", "values": {"volume": 27.97, "a": 4.764, "c": 14.791}, "minus_measured": {"volume": 0.04, "a": -0.005, "c": 0.054}, "volume_above_measured_percent": 0.2}, {"method": "revPBE+D3", "program": "our DFT code", "values": {"volume": 27.3, "a": 4.729, "c": 14.652}, "minus_measured": {"volume": -0.63, "a": -0.04, "c": -0.085}, "volume_above_measured_percent": -2.3, "vCPU_hours": 0.052, "longest_run": "Our DFT code, revPBE+D3 relaxation (6 atoms, 243 k-points, 5 steps): 10 s on 4 vCPUs (AMD EPYC)"}, {"method": "rVV10", "program": "VASP 6.6.1", "values": {"volume": 29.34, "a": 4.838, "c": 15.04}, "minus_measured": {"volume": 1.41, "a": 0.069, "c": 0.303}, "volume_above_measured_percent": 5.0}, {"method": "vdW-DF-cx", "program": "VASP 6.6.1", "values": {"volume": 27.24, "a": 4.721, "c": 14.672}, "minus_measured": {"volume": -0.69, "a": -0.048, "c": -0.065}, "volume_above_measured_percent": -2.5}, {"method": "vdW-DF2", "program": "VASP 6.6.1", "values": {"volume": 31.91, "a": 4.971, "c": 15.492}, "minus_measured": {"volume": 3.98, "a": 0.202, "c": 0.755}, "volume_above_measured_percent": 14.2}, {"method": "vdW-DF3-opt2", "program": "VASP 6.6.1", "values": {"volume": 27.84, "a": 4.756, "c": 14.771}, "minus_measured": {"volume": -0.09, "a": -0.013, "c": 0.034}, "volume_above_measured_percent": -0.3}], "meta-GGAs": [{"method": "LAK", "program": "VASP 6.6.1", "values": {"volume": 29.55, "a": 4.856, "c": 15.035}, "minus_measured": {"volume": 1.62, "a": 0.087, "c": 0.298}, "volume_above_measured_percent": 5.8}, {"method": "MS2", "program": "VASP 6.6.1", "values": {"volume": 27.53, "a": 4.752, "c": 14.633}, "minus_measured": {"volume": -0.4, "a": -0.017, "c": -0.104}, "volume_above_measured_percent": -1.4}, {"method": "revTPSS", "program": "VASP 6.6.1", "values": {"volume": 27.53, "a": 4.746, "c": 14.668}, "minus_measured": {"volume": -0.4, "a": -0.023, "c": -0.069}, "volume_above_measured_percent": -1.4}, {"method": "r²SCAN", "program": "our DFT code", "values": {"volume": 28.19, "a": 4.793, "c": 14.722}, "minus_measured": {"volume": 0.26, "a": 0.024, "c": -0.015}, "volume_above_measured_percent": 0.9, "vCPU_hours": 0.058, "longest_run": "Our DFT code, r²SCAN single point with band energies (6 atoms, 256 k-points, bands at 128 k-points): 13 s on 4 vCPUs (AMD EPYC)"}, {"method": "r²SCAN", "program": "VASP 6.6.1", "values": {"volume": 28.23, "a": 4.801, "c": 14.694}, "minus_measured": {"volume": 0.3, "a": 0.032, "c": -0.043}, "volume_above_measured_percent": 1.1}, {"method": "r²SCAN", "program": "ABINIT 10.8.3", "values": {"volume": 28.45, "a": 4.806, "c": 14.779}, "minus_measured": {"volume": 0.52, "a": 0.037, "c": 0.042}, "volume_above_measured_percent": 1.9}, {"method": "r²SCAN+D3", "program": "our DFT code", "values": {"volume": 27.64, "a": 4.759, "c": 14.65}, "minus_measured": {"volume": -0.29, "a": -0.01, "c": -0.087}, "volume_above_measured_percent": -1.0, "vCPU_hours": 0.061, "longest_run": "Our DFT code, r²SCAN+D3 single point with band energies (6 atoms, 256 k-points, bands at 128 k-points): 13 s on 4 vCPUs (AMD EPYC)"}, {"method": "r²SCAN+D4", "program": "our DFT code", "values": {"volume": 27.87, "a": 4.773, "c": 14.679}, "minus_measured": {"volume": -0.06, "a": 0.004, "c": -0.058}, "volume_above_measured_percent": -0.2, "vCPU_hours": 0.061, "longest_run": "Our DFT code, r²SCAN+D4 relaxation (6 atoms, 243 k-points, 5 steps): 13 s on 4 vCPUs (AMD EPYC)"}, {"method": "r²SCAN+rVV10", "program": "our DFT code", "values": {"volume": 27.68, "a": 4.761, "c": 14.657}, "minus_measured": {"volume": -0.25, "a": -0.008, "c": -0.08}, "volume_above_measured_percent": -0.9, "vCPU_hours": 0.061, "longest_run": "Our DFT code, r²SCAN+rVV10 single point with band energies (6 atoms, 256 k-points, bands at 128 k-points): 14 s on 4 vCPUs (AMD EPYC)"}, {"method": "r²SCAN-L", "program": "VASP 6.6.1", "values": {"volume": 28.14, "a": 4.788, "c": 14.73}, "minus_measured": {"volume": 0.21, "a": 0.019, "c": -0.007}, "volume_above_measured_percent": 0.8}, {"method": "SCAN", "program": "VASP 6.6.1", "values": {"volume": 28.09, "a": 4.775, "c": 14.784}, "minus_measured": {"volume": 0.16, "a": 0.006, "c": 0.047}, "volume_above_measured_percent": 0.6}], "hybrid functionals": [{"method": "B3LYP", "program": "our DFT code", "values": {"volume": 30.1, "a": 4.921, "c": 14.916}, "minus_measured": {"volume": 2.17, "a": 0.152, "c": 0.179}, "volume_above_measured_percent": 7.8, "vCPU_hours": 6.7, "longest_run": "Our DFT code, B3LYP relaxation (6 atoms, 64 k-points, 4 steps): 25 min on 16 vCPUs (Intel Xeon)"}, {"method": "HSE06", "program": "our DFT code", "values": {"volume": 28.24, "a": 4.811, "c": 14.639}, "minus_measured": {"volume": 0.31, "a": 0.042, "c": -0.098}, "volume_above_measured_percent": 1.1, "vCPU_hours": 4.3, "longest_run": "Our DFT code, HSE06 relaxation (6 atoms, 64 k-points, 3 steps): 16 min on 16 vCPUs (Intel Xeon)"}, {"method": "HSE06", "program": "VASP 6.6.1", "values": {"volume": 28.02, "a": 4.78, "c": 14.714}, "minus_measured": {"volume": 0.09, "a": 0.011, "c": -0.023}, "volume_above_measured_percent": 0.3}, {"method": "HSE06+D3", "program": "our DFT code", "values": {"volume": 26.52, "a": 4.7, "c": 14.405}, "minus_measured": {"volume": -1.41, "a": -0.069, "c": -0.332}, "volume_above_measured_percent": -5.1, "vCPU_hours": 3.5, "longest_run": "Our DFT code, HSE06+D3 relaxation (6 atoms, 64 k-points, 4 steps): 13 min on 16 vCPUs (Intel Xeon)"}, {"method": "HSEsol", "program": "our DFT code", "values": {"volume": 27.18, "a": 4.746, "c": 14.485}, "minus_measured": {"volume": -0.75, "a": -0.023, "c": -0.252}, "volume_above_measured_percent": -2.7, "vCPU_hours": 2.1, "longest_run": "Our DFT code, HSEsol relaxation (6 atoms, 64 k-points, 4 steps): 7.5 min on 16 vCPUs (AMD EPYC)"}, {"method": "PBE0", "program": "our DFT code", "values": {"volume": 28.14, "a": 4.807, "c": 14.612}, "minus_measured": {"volume": 0.21, "a": 0.038, "c": -0.125}, "volume_above_measured_percent": 0.7, "vCPU_hours": 1.7, "longest_run": "Our DFT code, PBE0 relaxation (6 atoms, 64 k-points, 4 steps): 6.2 min on 16 vCPUs (AMD EPYC)"}, {"method": "r²SCAN0", "program": "our DFT code", "values": {"volume": 28.0, "a": 4.803, "c": 14.562}, "minus_measured": {"volume": 0.07, "a": 0.034, "c": -0.175}, "volume_above_measured_percent": 0.2, "vCPU_hours": 3.8, "longest_run": "Our DFT code, r²SCAN0 relaxation (6 atoms, 64 k-points, 4 steps): 14 min on 16 vCPUs (AMD EPYC)"}, {"method": "r²SCANh", "program": "our DFT code", "values": {"volume": 28.22, "a": 4.812, "c": 14.625}, "minus_measured": {"volume": 0.29, "a": 0.043, "c": -0.112}, "volume_above_measured_percent": 1.0, "vCPU_hours": 4.0, "longest_run": "Our DFT code, r²SCANh relaxation (6 atoms, 64 k-points, 5 steps): 15 min on 16 vCPUs (AMD EPYC)"}]}, "without_a_value": [{"methods": ["OFR2 in VASP"], "why": "Our set-up doesn't run it."}]}